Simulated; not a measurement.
{"formula": "CeS", "space_group": "Fm-3m", "property": "magnetic order and moments", "units": {"spin moment of Ce": "μB"}, "notes": ["A real order can be non-collinear, or repeat over a longer distance than any of the few arrangements that are calculated.", "An ordered moment that is measured by neutrons includes the orbital part, and in an antiferromagnet is lowered by zero-point fluctuations of the spins, while a calculated one is the spin within a sphere.", "An atom's calculated moment is the spin within a sphere whose radius is about 0.4 of its shortest bond. That isn't what is measured: in an ionic crystal it leaves out part of the ion's spin, a tenth in one test. So no difference from a measured moment is worked out.", "A calculated order is given here only by its sort, so an antiferromagnetic one may have another pattern than the measured one.", "The measured volume is a single paper's, mostly at room temperature, and other papers' can differ from it by 1 or 2%.", "A ground state's magnetic order is among collinear orders.", "A ground state's spin moment of Ce is of the spin within an atomic sphere.", "A hybrid's magnetic order is among a few collinear orders from r²SCAN's search.", "The starting structure is a measured one from the Crystallography Open Database, with 2 atoms in the primitive cell.", "Each ground state has the lowest of a few collinear magnetic orders, which needn't be the real crystal's.", "A method without structure_from relaxed the crystal itself. Its time sums all of its runs on this crystal, with any search of magnetic orders. A method with structure_from starts from that ground state, whose runs its time leaves out, and so does one with relaxed_again_from, which then relaxes the crystal by its own method. Runs on elements and free atoms, which many crystals share, are mostly left out too. Machines differ, so like runs' times can differ severalfold. K-points are counted before symmetry."], "notes_on_several_methods": [{"methods": ["BLYP", "PBE in our DFT code", "revPBE", "RPBE", "BEEF-vdW", "optB88-vdW", "rev-vdW-DF2", "rVV10", "vdW-DF2", "LAK", "MS2", "r²SCAN", "r²SCAN+D3", "r²SCAN+D4", "r²SCAN+rVV10", "SCAN"], "note": "The ground state's runs didn't search the filling of the open d or f shell, so a state of lower energy, perhaps with a gap, may have been missed."}], "measured": [{"quantity": "magnetic order", "value": "antiferromagnetic", "conditions": "in an fcc type II pattern, at 4.2 K, by neutron diffraction", "source": "Schobinger-Papamantellos et al., Journal of Physics C Solid State Physics, 1974"}, {"quantity": "ordered moment of Ce", "value": 0.57, "conditions": "at a low temperature", "source": "quoted by Kawarasaki et al., Journal of the Physical Society of Japan, 2011", "remark": "In Ce the orbital moment opposes the spin and is often the larger, so the measured moment can't be compared with a calculated spin, and any nearness of the two is chance."}], "calculated": {"the local density approximation": [{"method": "LDA", "program": "our DFT code", "values": {"magnetic order": "none", "spin moment of Ce": 0.0}, "volume_above_measured_percent": -10.6, "vCPU_hours": 0.087, "longest_run": "Our DFT code, LDA single point (4 atoms, 864 k-points, spin-polarised, light settings): 20 s on 4 vCPUs (AMD EPYC)"}], "GGAs": [{"method": "AM05", "program": "VASP 6.6.1", "values": {"magnetic order": "none", "spin moment of Ce": 0.0}, "volume_above_measured_percent": -8.8}, {"method": "BLYP", "program": "our DFT code", "values": {"magnetic order": "antiferromagnetic", "spin moment of Ce": 0.86}, "volume_above_measured_percent": 4.2, "vCPU_hours": 2.2, "longest_run": "Our DFT code, BLYP relaxation (4 atoms, 2,048 k-points, spin-polarised, 5 steps): 2.7 min on 16 vCPUs (Intel Xeon)"}, {"method": "PBE", "program": "VASP 6.6.1", "values": {"magnetic order": "none", "spin moment of Ce": 0.0}, "volume_above_measured_percent": -4.6}, {"method": "PBE", "program": "our DFT code", "qualified_as": {"magnetic order": "undecided"}, "values": {"magnetic order": "antiferromagnetic", "spin moment of Ce": 0.51}, "volume_above_measured_percent": -4.1, "vCPU_hours": 0.41, "longest_run": "Our DFT code, PBE single point with band energies (4 atoms, 2,744 k-points, bands at 205 k-points, spin-polarised): 66 s on 4 vCPUs (Intel Xeon)"}, {"method": "PBEsol", "program": "our DFT code", "values": {"magnetic order": "none", "spin moment of Ce": 0.0}, "volume_above_measured_percent": -8.9, "vCPU_hours": 0.11, "longest_run": "Our DFT code, PBEsol single point (4 atoms, 864 k-points, spin-polarised, light settings): 35 s on 4 vCPUs (Intel Xeon)"}, {"method": "PBEsol", "program": "VASP 6.6.1", "values": {"magnetic order": "none", "spin moment of Ce": 0.0}, "volume_above_measured_percent": -8.9}, {"method": "revPBE", "program": "our DFT code", "values": {"magnetic order": "antiferromagnetic", "spin moment of Ce": 0.62}, "volume_above_measured_percent": -1.9, "vCPU_hours": 0.48, "longest_run": "Our DFT code, revPBE single point with band energies (4 atoms, 2,744 k-points, bands at 205 k-points, spin-polarised): 45 s on 4 vCPUs (AMD EPYC)"}, {"method": "RPBE", "program": "our DFT code", "values": {"magnetic order": "antiferromagnetic", "spin moment of Ce": 0.67}, "volume_above_measured_percent": -1.0, "vCPU_hours": 0.49, "longest_run": "Our DFT code, RPBE relaxation (2 atoms, 16×16×16 k-mesh, spin-polarised, 5 steps): 46 s on 4 vCPUs (Intel Xeon)"}], "GGAs with dispersion forces": [{"method": "BEEF-vdW", "program": "VASP 6.6.1", "qualified_as": {"magnetic order": "undecided"}, "caution": "Some of these results are doubtful; see the notes after them.", "values": {"magnetic order": "antiferromagnetic", "spin moment of Ce": 1.01}, "volume_above_measured_percent": 2.0, "notes_on_the_results": {"notes": ["In our runs on such 4f spins, the parallel order and the best opposed one mostly lie within a few meV, so a difference this large probably comes from another filling of the 4f orbitals. It isn't counted as a coupling of the spins, and the order is in doubt."]}}, {"method": "optB86b-vdW", "program": "VASP 6.6.1", "values": {"magnetic order": "none", "spin moment of Ce": 0.0}, "volume_above_measured_percent": -6.3}, {"method": "optB88-vdW", "program": "VASP 6.6.1", "values": {"magnetic order": "antiferromagnetic", "spin moment of Ce": 0.69}, "volume_above_measured_percent": -2.9}, {"method": "PBE+D3", "program": "our DFT code", "values": {"magnetic order": "none", "spin moment of Ce": 0.0}, "volume_above_measured_percent": -8.1, "vCPU_hours": 0.29, "longest_run": "Our DFT code, PBE+D3 relaxation (4 atoms, 2,744 k-points, spin-polarised, 4 steps): 40 s on 16 vCPUs (AMD EPYC)"}, {"method": "rev-vdW-DF2", "program": "VASP 6.6.1", "values": {"magnetic order": "antiferromagnetic", "spin moment of Ce": 0.56}, "volume_above_measured_percent": -5.4}, {"method": "revPBE+D3", "program": "our DFT code", "values": {"magnetic order": "none", "spin moment of Ce": 0.0}, "volume_above_measured_percent": -9.5, "vCPU_hours": 0.12, "longest_run": "Our DFT code, revPBE+D3 single point (4 atoms, 864 k-points, spin-polarised, light settings): 39 s on 4 vCPUs (Intel Xeon)"}, {"method": "rVV10", "program": "VASP 6.6.1", "values": {"magnetic order": "antiferromagnetic", "spin moment of Ce": 0.68}, "volume_above_measured_percent": -0.5}, {"method": "vdW-DF-cx", "program": "VASP 6.6.1", "values": {"magnetic order": "none", "spin moment of Ce": 0.0}, "volume_above_measured_percent": -7.8}, {"method": "vdW-DF2", "program": "VASP 6.6.1", "qualified_as": {"magnetic order": "undecided"}, "caution": "Some of these results are doubtful; see the notes after them.", "values": {"magnetic order": "antiferromagnetic", "spin moment of Ce": 1.07}, "volume_above_measured_percent": 10.1, "notes_on_the_results": {"notes": ["In our runs on such 4f spins, the parallel order and the best opposed one mostly lie within a few meV, so a difference this large probably comes from another filling of the 4f orbitals. It isn't counted as a coupling of the spins, and the order is in doubt."]}}, {"method": "vdW-DF3-opt2", "program": "VASP 6.6.1", "values": {"magnetic order": "none", "spin moment of Ce": 0.0}, "volume_above_measured_percent": -6.5}], "meta-GGAs": [{"method": "LAK", "program": "VASP 6.6.1", "values": {"magnetic order": "antiferromagnetic", "spin moment of Ce": 1.08}, "volume_above_measured_percent": 6.4}, {"method": "MS2", "program": "VASP 6.6.1", "notes": ["In our tests on magnetic metals, MS2's runs in VASP on one structure settled in states up to 0.17 eV per atom apart."], "values": {"magnetic order": "antiferromagnetic", "spin moment of Ce": 1.02}, "volume_above_measured_percent": -0.5}, {"method": "revTPSS", "program": "VASP 6.6.1", "values": {"magnetic order": "none", "spin moment of Ce": 0.0}, "volume_above_measured_percent": -6.3}, {"method": "r²SCAN", "program": "our DFT code", "values": {"magnetic order": "antiferromagnetic", "spin moment of Ce": 1.03}, "volume_above_measured_percent": 1.6, "vCPU_hours": 0.8, "longest_run": "Our DFT code, r²SCAN single point (8 atoms, 1,024 k-points, spin-polarised): 57 s on 16 vCPUs (Intel Xeon)"}, {"method": "r²SCAN", "program": "VASP 6.6.1", "qualified_as": {"magnetic order": "undecided"}, "caution": "Some of these results are doubtful; see the notes after them.", "values": {"magnetic order": "antiferromagnetic", "spin moment of Ce": 1.02}, "volume_above_measured_percent": 1.1, "notes_on_the_results": {"notes": ["An earlier run with moments ended about 86 meV per atom below this state, in a state of the electrons that the final runs didn't find again. So the energy here is probably too high by about that, and the differences between the orders are in doubt and aren't counted as couplings."]}}, {"method": "r²SCAN+D3", "program": "our DFT code", "values": {"magnetic order": "antiferromagnetic", "spin moment of Ce": 1.01}, "volume_above_measured_percent": -0.2, "vCPU_hours": 0.7, "longest_run": "Our DFT code, r²SCAN+D3 relaxation (4 atoms, 2,048 k-points, spin-polarised, 4 steps): 51 s on 16 vCPUs (AMD EPYC)"}, {"method": "r²SCAN+D4", "program": "our DFT code", "values": {"magnetic order": "antiferromagnetic", "spin moment of Ce": 1.02}, "volume_above_measured_percent": 0.6, "vCPU_hours": 0.7, "longest_run": "Our DFT code, r²SCAN+D4 relaxation (4 atoms, 2,048 k-points, spin-polarised, 4 steps): 57 s on 16 vCPUs (AMD EPYC)"}, {"method": "r²SCAN+rVV10", "program": "our DFT code", "values": {"magnetic order": "antiferromagnetic", "spin moment of Ce": 1.01}, "volume_above_measured_percent": 0.1, "vCPU_hours": 0.69, "longest_run": "Our DFT code, r²SCAN+rVV10 single point with band energies (8 atoms, 1,024 k-points, bands at 105 k-points, spin-polarised): 47 s on 16 vCPUs (Intel Xeon)"}, {"method": "SCAN", "program": "VASP 6.6.1", "qualified_as": {"magnetic order": "undecided"}, "caution": "Some of these results are doubtful; see the notes after them.", "values": {"magnetic order": "antiferromagnetic", "spin moment of Ce": 1.01}, "volume_above_measured_percent": 0.0, "notes_on_the_results": {"notes": ["In our runs on such 4f spins, the parallel order and the best opposed one mostly lie within a few meV, so a difference this large probably comes from another filling of the 4f orbitals. It isn't counted as a coupling of the spins, and the order is in doubt."]}}], "hybrid functionals": [{"method": "B3LYP", "program": "our DFT code", "qualified_as": {"magnetic order": "undecided"}, "caution": "Some of these results are doubtful; see the notes after them.", "values": {"magnetic order": "antiferromagnetic", "spin moment of Ce": 1.04}, "volume_above_measured_percent": 5.4, "vCPU_hours": 95, "longest_run": "Our DFT code, B3LYP single point, unfinished (8 atoms, 256 k-points, spin-polarised): 5.0 h on 16 vCPUs (AMD EPYC)", "notes_on_the_results": {"notes": ["A second start, from d or f orbitals that a U had ordered, didn't converge. So a lower state with a gap may have been missed, which can lie 0.1 eV per atom or more below this one."]}}, {"method": "r²SCAN0", "program": "our DFT code", "qualified_as": {"magnetic order": "its energy against the other sort of order wasn't established"}, "caution": "Some of these results are doubtful; see the notes after them.", "values": {"magnetic order": "antiferromagnetic", "spin moment of Ce": 1.05}, "volume_above_measured_percent": 1.4, "vCPU_hours": 22, "longest_run": "Our DFT code, r²SCAN0 relaxation (8 atoms, 256 k-points, spin-polarised, 4 steps): 29 min on 16 vCPUs (AMD EPYC)", "notes_on_the_results": {"notes": ["A second start, from d or f orbitals that a U had ordered, didn't converge. So a lower state with a gap may have been missed, which can lie 0.1 eV per atom or more below this one."]}}, {"method": "r²SCANh", "program": "our DFT code", "qualified_as": {"magnetic order": "its energy against the other sort of order wasn't established"}, "caution": "Some of these results are doubtful; see the notes after them.", "values": {"magnetic order": "antiferromagnetic", "spin moment of Ce": 1.04}, "volume_above_measured_percent": 1.6, "vCPU_hours": 15, "longest_run": "Our DFT code, r²SCANh single point, with its SCF unconverged (8 atoms, 256 k-points, spin-polarised): 18 min on 16 vCPUs (AMD EPYC)", "notes_on_the_results": {"notes": ["A second start, from d or f orbitals that a U had ordered, didn't converge. So a lower state with a gap may have been missed, which can lie 0.1 eV per atom or more below this one."]}}]}, "without_a_value": [{"methods": ["HSE06 in our DFT code", "HSE06+D3 in our DFT code", "HSEsol in our DFT code", "PBE0 in our DFT code"], "why": "It gave no result. The electrons did not reach self-consistency."}, {"methods": ["r²SCAN in ABINIT"], "why": "Our set-up doesn't run it."}, {"methods": ["r²SCAN-L in VASP", "OFR2 in VASP"], "why": "It gave no result. The electrons settled in another state when the bands were calculated."}]}